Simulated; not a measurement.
{"formula": "V3Ge", "space_group": "Pm-3n", "property": "Sommerfeld coefficient", "units": {"Sommerfeld coefficient": "mJ/(mol K²)"}, "notes": ["A measured coefficient includes the enhancement of the electrons' mass by phonons and by spin fluctuations.", "The measured volume is a single paper's, mostly at room temperature, and other papers' can differ from it by 1 or 2%.", "A value from a ground state's bands leaves out spin–orbit coupling.", "The starting structure is a measured one from the Crystallography Open Database, with 8 atoms in the primitive cell.", "Each ground state has the lowest of a few collinear magnetic orders, which needn't be the real crystal's.", "A method without structure_from relaxed the crystal itself. Its time sums all of its runs on this crystal, with any search of magnetic orders. A method with structure_from starts from that ground state, whose runs its time leaves out, and so does one with relaxed_again_from, which then relaxes the crystal by its own method. Runs on elements and free atoms, which many crystals share, are mostly left out too. Machines differ, so like runs' times can differ severalfold. K-points are counted before symmetry."], "measured": [{"quantity": "Sommerfeld coefficient", "value": 32.33, "conditions": "by relaxation calorimetry, on a polycrystal", "source": "Nakahira et al., arXiv:2111.12391, 2021"}], "calculated": {"the local density approximation": [{"method": "LDA's bands alone, averaged over about 0.1 eV", "program": "our DFT code", "values": {"Sommerfeld coefficient": 17.9}, "minus_measured": {"Sommerfeld coefficient": -14.4}, "volume_above_measured_percent": -7.1, "magnetic_order": "none", "vCPU_hours": 0.51, "longest_run": "Our DFT code, LDA single point (16 atoms, 250 k-points, spin-polarised, light settings): 2.7 min on 4 vCPUs (Intel Xeon)"}], "GGAs": [{"method": "AM05's bands alone, averaged over about 0.1 eV", "program": "VASP 6.6.1", "values": {"Sommerfeld coefficient": 17.5}, "minus_measured": {"Sommerfeld coefficient": -14.8}, "volume_above_measured_percent": -4.7, "magnetic_order": "none"}, {"method": "BLYP's bands alone, averaged over about 0.1 eV", "program": "our DFT code", "values": {"Sommerfeld coefficient": 18.1}, "minus_measured": {"Sommerfeld coefficient": -14.2}, "volume_above_measured_percent": 2.9, "magnetic_order": "none", "vCPU_hours": 0.51, "longest_run": "Our DFT code, BLYP single point (16 atoms, 250 k-points, spin-polarised, light settings): 1.9 min on 4 vCPUs (Intel Xeon)"}, {"method": "PBE's bands alone, averaged over about 0.1 eV", "program": "VASP 6.6.1", "values": {"Sommerfeld coefficient": 17.2}, "minus_measured": {"Sommerfeld coefficient": -15.1}, "volume_above_measured_percent": -0.7, "magnetic_order": "none"}, {"method": "PBE's bands alone, averaged over about 0.1 eV", "program": "our DFT code", "values": {"Sommerfeld coefficient": 17.1}, "minus_measured": {"Sommerfeld coefficient": -15.2}, "volume_above_measured_percent": -0.8, "magnetic_order": "none", "vCPU_hours": 0.6, "longest_run": "Our DFT code, PBE single point (16 atoms, 250 k-points, spin-polarised, light settings): 94 s on 4 vCPUs (Intel Xeon)"}, {"method": "PBEsol's bands alone, averaged over about 0.1 eV", "program": "our DFT code", "values": {"Sommerfeld coefficient": 17.3}, "minus_measured": {"Sommerfeld coefficient": -15.0}, "volume_above_measured_percent": -4.4, "magnetic_order": "none", "vCPU_hours": 0.6, "longest_run": "Our DFT code, PBEsol single point (16 atoms, 250 k-points, spin-polarised, light settings): 3.1 min on 4 vCPUs (Intel Xeon)"}, {"method": "PBEsol's bands alone, averaged over about 0.1 eV", "program": "VASP 6.6.1", "values": {"Sommerfeld coefficient": 17.4}, "minus_measured": {"Sommerfeld coefficient": -14.9}, "volume_above_measured_percent": -4.4, "magnetic_order": "none"}, {"method": "revPBE's bands alone, averaged over about 0.1 eV", "program": "our DFT code", "values": {"Sommerfeld coefficient": 16.9}, "minus_measured": {"Sommerfeld coefficient": -15.4}, "volume_above_measured_percent": 0.9, "magnetic_order": "none", "vCPU_hours": 0.55, "longest_run": "Our DFT code, revPBE single point (16 atoms, 250 k-points, spin-polarised, light settings): 1.8 min on 4 vCPUs (Intel Xeon)"}, {"method": "RPBE's bands alone, averaged over about 0.1 eV", "program": "our DFT code", "values": {"Sommerfeld coefficient": 16.9}, "minus_measured": {"Sommerfeld coefficient": -15.4}, "volume_above_measured_percent": 1.5, "magnetic_order": "none", "vCPU_hours": 0.54, "longest_run": "Our DFT code, RPBE single point (16 atoms, 250 k-points, spin-polarised, light settings): 98 s on 4 vCPUs (Intel Xeon)"}], "GGAs with dispersion forces": [{"method": "BEEF-vdW's bands alone, averaged over about 0.1 eV", "program": "VASP 6.6.1", "values": {"Sommerfeld coefficient": 17.4}, "minus_measured": {"Sommerfeld coefficient": -14.9}, "volume_above_measured_percent": -0.6, "magnetic_order": "none"}, {"method": "optB86b-vdW's bands alone, averaged over about 0.1 eV", "program": "VASP 6.6.1", "values": {"Sommerfeld coefficient": 17.6}, "minus_measured": {"Sommerfeld coefficient": -14.7}, "volume_above_measured_percent": -3.0, "magnetic_order": "none"}, {"method": "optB88-vdW's bands alone, averaged over about 0.1 eV", "program": "VASP 6.6.1", "values": {"Sommerfeld coefficient": 17.9}, "minus_measured": {"Sommerfeld coefficient": -14.4}, "volume_above_measured_percent": -1.5, "magnetic_order": "none"}, {"method": "PBE+D3's bands alone, averaged over about 0.1 eV", "program": "our DFT code", "values": {"Sommerfeld coefficient": 17.2}, "minus_measured": {"Sommerfeld coefficient": -15.1}, "volume_above_measured_percent": -4.8, "magnetic_order": "none", "vCPU_hours": 0.92, "longest_run": "Our DFT code, PBE+D3 single point (16 atoms, 250 k-points, spin-polarised, light settings): 3.8 min on 4 vCPUs (Intel Xeon)"}, {"method": "rev-vdW-DF2's bands alone, averaged over about 0.1 eV", "program": "VASP 6.6.1", "values": {"Sommerfeld coefficient": 17.7}, "minus_measured": {"Sommerfeld coefficient": -14.6}, "volume_above_measured_percent": -2.7, "magnetic_order": "none"}, {"method": "revPBE+D3's bands alone, averaged over about 0.1 eV", "program": "our DFT code", "values": {"Sommerfeld coefficient": 17.2}, "minus_measured": {"Sommerfeld coefficient": -15.1}, "volume_above_measured_percent": -6.9, "magnetic_order": "none", "vCPU_hours": 0.83, "longest_run": "Our DFT code, revPBE+D3 single point (16 atoms, 250 k-points, spin-polarised, light settings): 2.9 min on 4 vCPUs (Intel Xeon)"}, {"method": "rVV10's bands alone, averaged over about 0.1 eV", "program": "VASP 6.6.1", "values": {"Sommerfeld coefficient": 17.2}, "minus_measured": {"Sommerfeld coefficient": -15.1}, "volume_above_measured_percent": 0.4, "magnetic_order": "none"}, {"method": "vdW-DF-cx's bands alone, averaged over about 0.1 eV", "program": "VASP 6.6.1", "values": {"Sommerfeld coefficient": 17.5}, "minus_measured": {"Sommerfeld coefficient": -14.8}, "volume_above_measured_percent": -4.1, "magnetic_order": "none"}, {"method": "vdW-DF2's bands alone, averaged over about 0.1 eV", "program": "VASP 6.6.1", "values": {"Sommerfeld coefficient": 18.0}, "minus_measured": {"Sommerfeld coefficient": -14.3}, "volume_above_measured_percent": 4.7, "magnetic_order": "none"}, {"method": "vdW-DF3-opt2's bands alone, averaged over about 0.1 eV", "program": "VASP 6.6.1", "values": {"Sommerfeld coefficient": 17.7}, "minus_measured": {"Sommerfeld coefficient": -14.6}, "volume_above_measured_percent": -3.1, "magnetic_order": "none"}], "meta-GGAs": [{"method": "LAK's bands alone, averaged over about 0.1 eV", "program": "VASP 6.6.1", "qualified_as": {"Sommerfeld coefficient": "since those have a gap"}, "values": {"Sommerfeld coefficient": 0.0}, "minus_measured": {"Sommerfeld coefficient": -32.33}, "volume_above_measured_percent": 5.4, "magnetic_order": "antiferromagnetic"}, {"method": "MS2's bands alone, averaged over about 0.1 eV", "program": "VASP 6.6.1", "qualified_as": {"Sommerfeld coefficient": "in its own ferromagnetic order"}, "values": {"Sommerfeld coefficient": 12.5}, "minus_measured": {"Sommerfeld coefficient": -19.8}, "volume_above_measured_percent": -3.5, "magnetic_order": "ferromagnetic, undecided"}, {"method": "OFR2's bands alone, averaged over about 0.1 eV", "program": "VASP 6.6.1", "qualified_as": {"Sommerfeld coefficient": "in its own ferromagnetic order"}, "values": {"Sommerfeld coefficient": 15.5}, "minus_measured": {"Sommerfeld coefficient": -16.8}, "volume_above_measured_percent": -3.6, "magnetic_order": "ferromagnetic, undecided"}, {"method": "revTPSS's bands alone, averaged over about 0.1 eV", "program": "VASP 6.6.1", "values": {"Sommerfeld coefficient": 16.6}, "minus_measured": {"Sommerfeld coefficient": -15.7}, "volume_above_measured_percent": -3.8, "magnetic_order": "none"}, {"method": "r²SCAN's bands alone, averaged over about 0.1 eV", "program": "our DFT code", "qualified_as": {"Sommerfeld coefficient": "in its own ferromagnetic order"}, "values": {"Sommerfeld coefficient": 12.4}, "minus_measured": {"Sommerfeld coefficient": -19.9}, "volume_above_measured_percent": -2.5, "magnetic_order": "ferromagnetic, undecided", "vCPU_hours": 1.6, "longest_run": "Our DFT code, r²SCAN single point (8 atoms, 500 k-points, spin-polarised, light settings): 3.6 min on 4 vCPUs (Intel Xeon)"}, {"method": "r²SCAN's bands alone, averaged over about 0.1 eV", "program": "VASP 6.6.1", "qualified_as": {"Sommerfeld coefficient": "in its own ferromagnetic order"}, "values": {"Sommerfeld coefficient": 12.4}, "minus_measured": {"Sommerfeld coefficient": -19.9}, "volume_above_measured_percent": -2.5, "magnetic_order": "ferromagnetic, undecided"}, {"method": "r²SCAN's bands alone, averaged over about 0.1 eV", "program": "ABINIT 10.8.3", "qualified_as": {"Sommerfeld coefficient": "in its own ferromagnetic order"}, "values": {"Sommerfeld coefficient": 12.5}, "minus_measured": {"Sommerfeld coefficient": -19.8}, "volume_above_measured_percent": -1.8, "magnetic_order": "ferromagnetic, undecided"}, {"method": "r²SCAN+D3's bands alone, averaged over about 0.1 eV", "program": "our DFT code", "qualified_as": {"Sommerfeld coefficient": "in its own ferromagnetic order"}, "values": {"Sommerfeld coefficient": 12.2}, "minus_measured": {"Sommerfeld coefficient": -20.1}, "volume_above_measured_percent": -4.2, "magnetic_order": "ferromagnetic, undecided", "vCPU_hours": 2.0, "longest_run": "Our DFT code, r²SCAN+D3 single point (8 atoms, 500 k-points, spin-polarised, light settings): 5.3 min on 4 vCPUs (Intel Xeon)"}, {"method": "r²SCAN+D4's bands alone, averaged over about 0.1 eV", "program": "our DFT code", "qualified_as": {"Sommerfeld coefficient": "in its own ferromagnetic order"}, "values": {"Sommerfeld coefficient": 12.3}, "minus_measured": {"Sommerfeld coefficient": -20.0}, "volume_above_measured_percent": -3.1, "magnetic_order": "ferromagnetic, undecided", "vCPU_hours": 1.9, "longest_run": "Our DFT code, r²SCAN+D4 single point (8 atoms, 500 k-points, spin-polarised, light settings): 5.6 min on 4 vCPUs (Intel Xeon)"}, {"method": "r²SCAN+rVV10's bands alone, averaged over about 0.1 eV", "program": "our DFT code", "qualified_as": {"Sommerfeld coefficient": "in its own ferromagnetic order"}, "values": {"Sommerfeld coefficient": 12.3}, "minus_measured": {"Sommerfeld coefficient": -20.0}, "volume_above_measured_percent": -3.2, "magnetic_order": "ferromagnetic, undecided", "vCPU_hours": 1.6, "longest_run": "Our DFT code, r²SCAN+rVV10 single point (8 atoms, 500 k-points, spin-polarised, light settings): 2.2 min on 4 vCPUs (Intel Xeon)"}, {"method": "SCAN's bands alone, averaged over about 0.1 eV", "program": "VASP 6.6.1", "qualified_as": {"Sommerfeld coefficient": "in its own ferromagnetic order"}, "values": {"Sommerfeld coefficient": 12.3}, "minus_measured": {"Sommerfeld coefficient": -20.0}, "volume_above_measured_percent": -3.5, "magnetic_order": "ferromagnetic, undecided"}]}, "without_a_value": [{"methods": ["r²SCAN0 in our DFT code"], "why": "It gave no result. The electrons did not reach self-consistency."}, {"methods": ["PBE+U in our DFT code"], "why": "Our set-up doesn't run it: PBE+U's Hubbard U and elements' energies were fitted to oxides, and don't hold in an alloy."}, {"methods": ["r²SCAN-L in VASP"], "why": "It gave no result. The electrons settled in another state when the bands were calculated."}]}